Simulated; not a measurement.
{"formula": "Cu3Mg(OH)6Cl2", "space_group": "P-3m1", "property": "magnetic order and moments", "units": {}, "notes": ["A real order can be non-collinear, or repeat over a longer distance than any of the few arrangements that are calculated.", "The measured volume is a single paper's, mostly at room temperature, and other papers' can differ from it by 1 or 2%.", "The starting structure is a measured one from the Crystallography Open Database, with 18 atoms in the primitive cell.", "The ground states with a U are in r²SCAN+U+rVV10 (U = 3 eV on Cu).", "Each ground state has the lowest of a few collinear magnetic orders, which needn't be the real crystal's.", "A method without structure_from relaxed the crystal itself. Its time sums all of its runs on this crystal, with any search of magnetic orders. A method with structure_from starts from that ground state, whose runs its time leaves out, and so does one with relaxed_again_from, which then relaxes the crystal by its own method. Runs on elements and free atoms, which many crystals share, are mostly left out too. Machines differ, so like runs' times can differ severalfold. K-points are counted before symmetry."], "measured": [{"quantity": "magnetic order", "value": "ferromagnetic", "conditions": "at low temperature", "source": "quoted by Malcherek et al., Acta Crystallographica Section B, 2018"}], "calculated": {"the local density approximation": [{"method": "LDA, among collinear orders", "program": "our DFT code", "values": {"magnetic order": "antiferromagnetic"}, "volume_above_measured_percent": -7.7, "vCPU_hours": 2.0, "longest_run": "Our DFT code, LDA single point with band energies (36 atoms, 288 k-points, bands at 39 k-points, spin-polarised): 2.0 min on 16 vCPUs (Intel Xeon)"}], "GGAs": [{"method": "AM05, among collinear orders", "program": "VASP 6.6.1", "values": {"magnetic order": "antiferromagnetic"}, "volume_above_measured_percent": -1.0}, {"method": "BLYP, among collinear orders", "program": "our DFT code", "values": {"magnetic order": "antiferromagnetic"}, "volume_above_measured_percent": 8.6, "vCPU_hours": 1.9, "longest_run": "Our DFT code, BLYP single point with band energies (36 atoms, 144 k-points, bands at 103 k-points, spin-polarised): 2.8 min on 16 vCPUs (Intel Xeon)"}, {"method": "PBE, among collinear orders", "program": "our DFT code", "values": {"magnetic order": "antiferromagnetic"}, "volume_above_measured_percent": 3.3, "vCPU_hours": 1.4, "longest_run": "Our DFT code, PBE single point with band energies (36 atoms, 144 k-points, bands at 107 k-points, spin-polarised): 81 s on 16 vCPUs (AMD EPYC)"}, {"method": "PBEsol, among collinear orders", "program": "our DFT code", "values": {"magnetic order": "antiferromagnetic"}, "volume_above_measured_percent": -3.0, "vCPU_hours": 2.1, "longest_run": "Our DFT code, PBEsol single point with band energies (36 atoms, 126 k-points, bands at 121 k-points, spin-polarised): 3.2 min on 16 vCPUs (Intel Xeon)"}, {"method": "revPBE, among collinear orders", "program": "our DFT code", "values": {"magnetic order": "antiferromagnetic"}, "volume_above_measured_percent": 8.1, "vCPU_hours": 2.3, "longest_run": "Our DFT code, revPBE single point with band energies (36 atoms, 144 k-points, bands at 103 k-points, spin-polarised): 4.4 min on 16 vCPUs (Intel Xeon)"}, {"method": "RPBE, among collinear orders", "program": "our DFT code", "values": {"magnetic order": "antiferromagnetic"}, "volume_above_measured_percent": 9.8, "vCPU_hours": 1.3, "longest_run": "Our DFT code, RPBE single point with band energies (36 atoms, 144 k-points, bands at 103 k-points, spin-polarised): 58 s on 16 vCPUs (AMD EPYC)"}], "GGAs with dispersion forces": [{"method": "BEEF-vdW, among collinear orders", "program": "VASP 6.6.1", "qualified_as": {"magnetic order": "undecided"}, "values": {"magnetic order": "ferromagnetic"}, "volume_above_measured_percent": 6.2}, {"method": "optB86b-vdW, among collinear orders", "program": "VASP 6.6.1", "qualified_as": {"magnetic order": "undecided"}, "values": {"magnetic order": "ferromagnetic"}, "volume_above_measured_percent": -1.3}, {"method": "optB88-vdW, among collinear orders", "program": "VASP 6.6.1", "qualified_as": {"magnetic order": "undecided"}, "values": {"magnetic order": "ferromagnetic"}, "volume_above_measured_percent": -0.1}, {"method": "PBE+D3, among collinear orders", "program": "our DFT code", "values": {"magnetic order": "antiferromagnetic"}, "volume_above_measured_percent": -1.6, "vCPU_hours": 1.3, "longest_run": "Our DFT code, PBE+D3 single point with band energies (36 atoms, 126 k-points, bands at 49 k-points, spin-polarised): 73 s on 16 vCPUs (AMD EPYC)"}, {"method": "rev-vdW-DF2, among collinear orders", "program": "VASP 6.6.1", "qualified_as": {"magnetic order": "undecided"}, "values": {"magnetic order": "ferromagnetic"}, "volume_above_measured_percent": -0.6}, {"method": "revPBE+D3, among collinear orders", "program": "our DFT code", "values": {"magnetic order": "antiferromagnetic"}, "volume_above_measured_percent": -2.1, "vCPU_hours": 1.7, "longest_run": "Our DFT code, revPBE+D3 relaxation (36 atoms, 126 k-points, spin-polarised, 4 steps): 2.3 min on 16 vCPUs (Intel Xeon)"}, {"method": "rVV10, among collinear orders", "program": "VASP 6.6.1", "qualified_as": {"magnetic order": "undecided"}, "values": {"magnetic order": "ferrimagnetic"}, "volume_above_measured_percent": 1.4, "notes_on_the_results": {"notes": ["Its ground state is ferrimagnetic by opposed spins, unequal in size or number, on sites that are all alike in the starting structure."]}}, {"method": "vdW-DF-cx, among collinear orders", "program": "VASP 6.6.1", "qualified_as": {"magnetic order": "undecided"}, "values": {"magnetic order": "ferromagnetic"}, "volume_above_measured_percent": -2.2}, {"method": "vdW-DF2, among collinear orders", "program": "VASP 6.6.1", "qualified_as": {"magnetic order": "undecided"}, "values": {"magnetic order": "ferrimagnetic"}, "volume_above_measured_percent": 8.5, "notes_on_the_results": {"notes": ["Its ground state is ferrimagnetic by opposed spins, unequal in size or number, on sites that are all alike in the starting structure."]}}, {"method": "vdW-DF3-opt2, among collinear orders", "program": "VASP 6.6.1", "qualified_as": {"magnetic order": "undecided"}, "values": {"magnetic order": "ferromagnetic"}, "volume_above_measured_percent": -1.5}], "meta-GGAs": [{"method": "LAK, among collinear orders", "program": "VASP 6.6.1", "qualified_as": {"magnetic order": "undecided"}, "values": {"magnetic order": "ferromagnetic"}, "volume_above_measured_percent": 2.1}, {"method": "MS2, among collinear orders", "program": "VASP 6.6.1", "qualified_as": {"magnetic order": "undecided"}, "values": {"magnetic order": "ferromagnetic"}, "volume_above_measured_percent": -0.5}, {"method": "revTPSS, among collinear orders", "program": "VASP 6.6.1", "qualified_as": {"magnetic order": "undecided"}, "values": {"magnetic order": "ferromagnetic"}, "volume_above_measured_percent": -0.3}, {"method": "r²SCAN+D3, among collinear orders", "program": "our DFT code", "qualified_as": {"magnetic order": "undecided"}, "values": {"magnetic order": "ferromagnetic"}, "volume_above_measured_percent": -3.1, "vCPU_hours": 0.65, "longest_run": "Our DFT code, r²SCAN+D3 relaxation (36 atoms, 144 k-points, spin-polarised, 2 steps): 27 s on 16 vCPUs (Intel Xeon)"}, {"method": "r²SCAN+D4, among collinear orders", "program": "our DFT code", "qualified_as": {"magnetic order": "undecided"}, "values": {"magnetic order": "ferromagnetic"}, "volume_above_measured_percent": -2.6, "vCPU_hours": 0.71, "longest_run": "Our DFT code, r²SCAN+D4 relaxation (18 atoms, 288 k-points, spin-polarised, 2 steps): 29 s on 16 vCPUs (Intel Xeon)"}, {"method": "r²SCAN+rVV10, among collinear orders", "program": "our DFT code", "qualified_as": {"magnetic order": "undecided"}, "values": {"magnetic order": "ferromagnetic"}, "volume_above_measured_percent": -3.0, "vCPU_hours": 0.61, "longest_run": "Our DFT code, r²SCAN+rVV10 single point (18 atoms, 48 k-points, spin-polarised, light settings): 17 s on 4 vCPUs (AMD EPYC)"}, {"method": "r²SCAN, among collinear orders", "program": "our DFT code", "qualified_as": {"magnetic order": "undecided"}, "values": {"magnetic order": "ferromagnetic"}, "volume_above_measured_percent": -0.9, "vCPU_hours": 0.69, "longest_run": "Our DFT code, r²SCAN single point (36 atoms, 24 k-points, spin-polarised, light settings): 32 s on 4 vCPUs (AMD EPYC)"}, {"method": "r²SCAN, among collinear orders", "program": "VASP 6.6.1", "qualified_as": {"magnetic order": "undecided"}, "values": {"magnetic order": "ferromagnetic"}, "volume_above_measured_percent": -1.5}, {"method": "SCAN, among collinear orders", "program": "VASP 6.6.1", "qualified_as": {"magnetic order": "undecided"}, "values": {"magnetic order": "ferromagnetic"}, "volume_above_measured_percent": -1.9}], "functionals with a Hubbard U": [{"method": "r²SCAN+U+rVV10, among collinear orders", "program": "our DFT code", "qualified_as": {"magnetic order": "undecided"}, "values": {"magnetic order": "ferromagnetic"}, "volume_above_measured_percent": -2.9, "vCPU_hours": 0.78, "longest_run": "Our DFT code, r²SCAN+U+rVV10 single point (36 atoms, 24 k-points, spin-polarised, light settings): 34 s on 4 vCPUs (Intel Xeon Platinum 8259CL)"}], "hybrid functionals": [{"method": "B3LYP, among a few collinear orders from r²SCAN's search", "program": "our DFT code", "qualified_as": {"magnetic order": "undecided"}, "values": {"magnetic order": "ferromagnetic"}, "volume_above_measured_percent": 5.0, "vCPU_hours": 3.9, "longest_run": "Our DFT code, B3LYP relaxation (36 atoms, 18 k-points, spin-polarised, 7 steps): 4.4 min on 16 vCPUs (Intel Xeon)"}, {"method": "HSE06+D3, among a few collinear orders from r²SCAN's search", "program": "our DFT code", "qualified_as": {"magnetic order": "undecided"}, "values": {"magnetic order": "ferromagnetic"}, "volume_above_measured_percent": -3.6, "vCPU_hours": 5.6, "longest_run": "Our DFT code, HSE06+D3 single point (36 atoms, 18 k-points, spin-polarised): 7.2 min on 16 vCPUs (AMD EPYC)"}, {"method": "HSEsol, among a few collinear orders from r²SCAN's search", "program": "our DFT code", "qualified_as": {"magnetic order": "undecided"}, "values": {"magnetic order": "ferromagnetic"}, "volume_above_measured_percent": -3.4, "vCPU_hours": 6.9, "longest_run": "Our DFT code, HSEsol relaxation (36 atoms, 18 k-points, spin-polarised, 7 steps): 11 min on 16 vCPUs (AMD EPYC)"}, {"method": "PBE0, among a few collinear orders from r²SCAN's search", "program": "our DFT code", "qualified_as": {"magnetic order": "undecided"}, "values": {"magnetic order": "ferromagnetic"}, "volume_above_measured_percent": 0.9, "vCPU_hours": 4.1, "longest_run": "Our DFT code, PBE0 single point (36 atoms, 18 k-points, spin-polarised): 4.0 min on 16 vCPUs (Intel Xeon)"}, {"method": "r²SCAN0, among a few collinear orders from r²SCAN's search", "program": "our DFT code", "qualified_as": {"magnetic order": "undecided"}, "values": {"magnetic order": "ferromagnetic"}, "volume_above_measured_percent": -1.3, "vCPU_hours": 3.2, "longest_run": "Our DFT code, r²SCAN0 single point (36 atoms, 18 k-points, spin-polarised): 2.0 min on 16 vCPUs (AMD EPYC)"}, {"method": "r²SCANh, among a few collinear orders from r²SCAN's search", "program": "our DFT code", "qualified_as": {"magnetic order": "undecided"}, "values": {"magnetic order": "ferromagnetic"}, "volume_above_measured_percent": -1.1, "vCPU_hours": 2.8, "longest_run": "Our DFT code, r²SCANh single point (36 atoms, 18 k-points, spin-polarised): 99 s on 16 vCPUs (AMD EPYC)"}]}, "without_a_value": [{"methods": ["OFR2 in VASP"], "why": "Our set-up doesn't run it."}]}